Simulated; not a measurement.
{"formula": "ErCl3", "space_group": "C2/m", "property": "formation and cohesive energy", "units": {"formation energy": "eV per atom", "cohesive energy": "eV per atom"}, "notes": ["A measured enthalpy of formation is usually for about 298 K, and from the elements in their standard states. It includes zero-point motion and the heat that the compound and its elements take up from 0 K, which a calculated formation energy leaves out.", "The measured volume is a single paper's, mostly at room temperature, and other papers' can differ from it by 1 or 2%.", "The starting structure is a measured one from the Crystallography Open Database, with 8 atoms in the primitive cell.", "Our PAW files hold the 4f electrons of Er in the core, as those of a trivalent ion, so its 4f moments and levels are left out unless a method treats that shell by name.", "A method without structure_from relaxed the crystal itself. Its time sums all of its runs on this crystal, with any search of magnetic orders. A method with structure_from starts from that ground state, whose runs its time leaves out, and so does one with relaxed_again_from, which then relaxes the crystal by its own method. Runs on elements and free atoms, which many crystals share, are mostly left out too. Machines differ, so like runs' times can differ severalfold. K-points are counted before symmetry."], "caution": "Some of these results are doubtful; see the notes after them.", "measured": [{"quantity": "enthalpy of formation", "value": -2.583, "conditions": "from an average of experimental values, taken here to be of the form with space group C2/m", "source": "assessed by Sanchez-Segado et al., Physical Chemistry Chemical Physics, 2021"}, {"quantity": "cohesive energy", "value": 4.35, "conditions": "as an enthalpy, which we made from the first enthalpy of formation above and the elements' measured enthalpies of atomisation at 298 K", "source": "for the elements, Li, A Compendium of Geochemistry, 2000, Table I-2, mostly from the NBS tables of 1982; Cox et al., CODATA Key Values for Thermodynamics, 1989", "remark": "Vibrations, and the free atoms' spin–orbit coupling, usually put such a value below the cohesive energy that is calculated without them, most of all with light or with heavy elements."}], "calculated": {"learned potentials": [{"method": "MACE-MPA-0 (a learned potential that was trained on PBE), at its own relaxed structure and not DFT's", "program": "UPET 0.3.1; MACE 0.3.16; ASE 3.30", "values": {"formation energy": -2.299}, "minus_measured": {"formation energy": 0.284}, "vCPU_hours": 0.17, "longest_run": "The learned potentials MACE-MPA-0, PET-MAD, PET-OMat and PET-OMATPES, relaxation in each (4 atoms): 31 s on 4 vCPUs (AMD EPYC)", "time_is_shared_with": ["PET-OMat"]}, {"method": "PET-OMat (a learned potential that was trained on PBE), at its own relaxed structure and not DFT's", "program": "UPET 0.3.1; MACE 0.3.16; ASE 3.30", "values": {"formation energy": -2.29}, "minus_measured": {"formation energy": 0.293}, "vCPU_hours": 0.17, "longest_run": "The learned potentials MACE-MPA-0, PET-MAD, PET-OMat and PET-OMATPES, relaxation in each (4 atoms): 31 s on 4 vCPUs (AMD EPYC)", "time_is_shared_with": ["MACE-MPA-0"]}], "the local density approximation": [{"method": "LDA", "program": "our DFT code", "notes": ["Its PAW files were made for PBE, and in tests two programs' LDA formation energies typically differed by 0.01 eV per atom, and by 0.02 in oxides."], "values": {"formation energy": -2.486}, "minus_measured": {"formation energy": 0.097}, "volume_above_measured_percent": -7.2, "vCPU_hours": 0.1, "longest_run": "Our DFT code, LDA relaxation (8 atoms, 32 k-points, 13 steps): 25 s on 4 vCPUs (AMD EPYC)"}], "GGAs": [{"method": "BLYP", "program": "our DFT code", "caution": "Some of these results are doubtful; see the notes after them.", "values": {"formation energy": -2.42}, "minus_measured": {"formation energy": 0.163}, "volume_above_measured_percent": 100.6, "vCPU_hours": 0.58, "longest_run": "Our DFT code, BLYP relaxation, unconverged (8 atoms, 32 k-points, 31 steps): 1.9 min on 4 vCPUs (Intel Xeon)", "notes_on_the_results": {"notes": ["Its relaxation moved far from the starting structure, so its bonding may differ from the real crystal's."]}}, {"method": "PBE", "program": "VASP 6.6.1", "values": {"formation energy": -2.335}, "minus_measured": {"formation energy": 0.248}, "volume_above_measured_percent": 19.5}, {"method": "PBE", "program": "our DFT code", "values": {"formation energy": -2.345}, "minus_measured": {"formation energy": 0.238}, "volume_above_measured_percent": 19.5, "vCPU_hours": 0.12, "longest_run": "Our DFT code, PBE relaxation (8 atoms, 32 k-points, 16 steps): 29 s on 4 vCPUs (AMD EPYC)"}, {"method": "PBEsol", "program": "our DFT code", "values": {"formation energy": -2.354}, "minus_measured": {"formation energy": 0.229}, "volume_above_measured_percent": 7.9, "vCPU_hours": 0.11, "longest_run": "Our DFT code, PBEsol relaxation (8 atoms, 32 k-points, 17 steps): 29 s on 4 vCPUs (AMD EPYC)"}, {"method": "PBEsol", "program": "VASP 6.6.1", "values": {"formation energy": -2.344}, "minus_measured": {"formation energy": 0.239}, "volume_above_measured_percent": 7.8}, {"method": "revPBE", "program": "our DFT code", "caution": "Some of these results are doubtful; see the notes after them.", "values": {"formation energy": -2.285}, "minus_measured": {"formation energy": 0.298}, "volume_above_measured_percent": 52.3, "vCPU_hours": 0.66, "longest_run": "Our DFT code, revPBE relaxation, unconverged (8 atoms, 108 k-points, 30 steps): 1.8 min on 16 vCPUs (Intel Xeon)", "notes_on_the_results": {"notes": ["Its relaxation moved far from the starting structure, so its bonding may differ from the real crystal's."]}}, {"method": "RPBE", "program": "our DFT code", "caution": "Some of these results are doubtful; see the notes after them.", "values": {"formation energy": -2.298}, "minus_measured": {"formation energy": 0.285}, "volume_above_measured_percent": 32.1, "vCPU_hours": 0.15, "longest_run": "Our DFT code, RPBE relaxation (8 atoms, 32 k-points, 14 steps): 47 s on 4 vCPUs (Intel Xeon)"}], "GGAs with dispersion forces": [{"method": "BEEF-vdW", "program": "VASP 6.6.1", "values": {"formation energy": -2.452}, "minus_measured": {"formation energy": 0.131}, "volume_above_measured_percent": 8.2}, {"method": "optB86b-vdW", "program": "VASP 6.6.1", "values": {"formation energy": -2.495}, "minus_measured": {"formation energy": 0.088}, "volume_above_measured_percent": -1.5}, {"method": "optB88-vdW", "program": "VASP 6.6.1", "values": {"formation energy": -2.547}, "minus_measured": {"formation energy": 0.036}, "volume_above_measured_percent": -1.1}, {"method": "PBE+D3", "program": "our DFT code", "values": {"formation energy": -2.426}, "minus_measured": {"formation energy": 0.157}, "volume_above_measured_percent": 0.2, "vCPU_hours": 0.13, "longest_run": "Our DFT code, PBE+D3 relaxation (8 atoms, 32 k-points, 11 steps): 31 s on 4 vCPUs (Intel Xeon)"}, {"method": "rev-vdW-DF2", "program": "VASP 6.6.1", "values": {"formation energy": -2.46}, "minus_measured": {"formation energy": 0.123}, "volume_above_measured_percent": -0.7}, {"method": "revPBE+D3", "program": "our DFT code", "values": {"formation energy": -2.429}, "minus_measured": {"formation energy": 0.154}, "volume_above_measured_percent": -1.9, "vCPU_hours": 0.087, "longest_run": "Our DFT code, revPBE+D3 relaxation (8 atoms, 32 k-points, 10 steps): 18 s on 4 vCPUs (AMD EPYC)"}, {"method": "rVV10", "program": "VASP 6.6.1", "values": {"formation energy": -2.479}, "minus_measured": {"formation energy": 0.104}, "volume_above_measured_percent": -0.9}, {"method": "vdW-DF-cx", "program": "VASP 6.6.1", "values": {"formation energy": -2.449}, "minus_measured": {"formation energy": 0.134}, "volume_above_measured_percent": 1.2}, {"method": "vdW-DF2", "program": "VASP 6.6.1", "values": {"formation energy": -2.582}, "minus_measured": {"formation energy": 0.001}, "volume_above_measured_percent": 6.1}, {"method": "vdW-DF3-opt2", "program": "VASP 6.6.1", "values": {"formation energy": -2.482}, "minus_measured": {"formation energy": 0.101}, "volume_above_measured_percent": -2.5}, {"method": "BEEF-vdW, with its ensemble's spread", "program": "VASP 6.6.1", "relaxed_again_from": "r²SCAN+rVV10", "uncertainty_of_the_calculation": {"formation energy": 0.19}, "values": {"formation energy": -2.452}, "minus_measured": {"formation energy": 0.131}}], "meta-GGAs": [{"method": "LAK", "program": "VASP 6.6.1", "values": {"formation energy": -2.689}, "minus_measured": {"formation energy": -0.106}, "volume_above_measured_percent": 1.5}, {"method": "MS2", "program": "VASP 6.6.1", "values": {"formation energy": -2.411}, "minus_measured": {"formation energy": 0.172}, "volume_above_measured_percent": 8.3}, {"method": "revTPSS", "program": "VASP 6.6.1", "notes": ["In our tests this functional took one or more elements, which it isn't run on, to energies that seem too low by over 0.1 eV per atom. A compound could do the same."], "caution": "Some of these results are doubtful; see the notes after them.", "values": {"formation energy": -2.336}, "minus_measured": {"formation energy": 0.247}, "volume_above_measured_percent": 28.2, "notes_on_the_results": {"notes": ["Its relaxation moved far from the starting structure, so its bonding may differ from the real crystal's."]}}, {"method": "r²SCAN+D3", "program": "our DFT code", "values": {"formation energy": -2.679}, "minus_measured": {"formation energy": -0.096}, "volume_above_measured_percent": -0.3, "vCPU_hours": 0.094, "longest_run": "Our DFT code, r²SCAN+D3 single point (8 atoms, 32 k-points, spin-polarised): 11 s on 4 vCPUs (Intel Xeon)"}, {"method": "SCAN", "program": "VASP 6.6.1", "values": {"formation energy": -2.61}, "minus_measured": {"formation energy": -0.027}, "volume_above_measured_percent": 3.0}], "hybrid functionals": [{"method": "HSE06+D3", "program": "our DFT code", "values": {"formation energy": -2.574}, "minus_measured": {"formation energy": 0.009}, "volume_above_measured_percent": -3.3, "vCPU_hours": 0.89, "longest_run": "Our DFT code, HSE06+D3 relaxation (8 atoms, 20 k-points, 6 steps): 2.2 min on 16 vCPUs (AMD EPYC)"}, {"method": "r²SCAN0", "program": "our DFT code", "values": {"formation energy": -2.685}, "minus_measured": {"formation energy": -0.102}, "volume_above_measured_percent": 5.6, "vCPU_hours": 0.69, "longest_run": "Our DFT code, r²SCAN0 relaxation (8 atoms, 18 k-points, 4 steps): 70 s on 16 vCPUs (Intel Xeon)"}], "the RPA": [{"method": "RPA", "program": "VASP 6.6.1", "structure_from": "r²SCAN+rVV10", "uncertainty_of_the_calculation": {"formation energy": 0.05}, "notes": ["The RPA's orbitals, r²SCAN's and not PBEsol's, were chosen here partly because they matched measured energies and volumes slightly better, in tests that may have included this crystal."], "values": {"formation energy": -2.58}, "minus_measured": {"formation energy": 0.0}}]}, "without_a_value": [{"methods": ["HSE06 in VASP"], "why": "Our set-up doesn't run it."}, {"methods": ["AM05 in VASP"], "why": "It ran, and gave no value of this that we count. Its report says: Elemental Cl couldn't be calculated in AM05, so there is no formation energy."}, {"methods": ["r²SCAN in ABINIT"], "why": "Our set-up doesn't run it."}, {"methods": ["r²SCAN-L in VASP"], "why": "Our set-up doesn't run it."}, {"methods": ["OFR2 in VASP"], "why": "Our set-up doesn't run it."}, {"methods": ["AFQMC on cohesion"], "why": "Our set-up doesn't run it: AFQMC isn't set up for Er, for want of an atomic dataset with which its Hartree–Fock and RPA parts are known to be sound."}, {"methods": ["diffusion Monte Carlo on cohesion"], "why": "Our set-up doesn't run it: This tool has no energy for a free atom of Er."}], "notes_on_the_results": {"notes_on_several_methods": [{"methods": ["BLYP", "revPBE", "RPBE", "revTPSS"], "note": "Its layers, chains or molecules are all but unbound in this functional, so its volume probably depends on where the relaxation stopped."}]}}